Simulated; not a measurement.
{"formula": "CaMgSi", "space_group": "Pnma", "property": "cell", "units": {"volume": "Å³ per atom", "a": "Å", "b": "Å", "c": "Å"}, "notes": ["The measured volume is a single paper's, mostly at room temperature, and other papers' can differ from it by 1 or 2%.", "A calculated cell leaves out zero-point and thermal expansion, unless its method names them.", "The starting structure is a measured one from the Crystallography Open Database, with 12 atoms in the primitive cell.", "A method without structure_from relaxed the crystal itself. Its time sums all of its runs on this crystal, with any search of magnetic orders. A method with structure_from starts from that ground state, whose runs its time leaves out, and so does one with relaxed_again_from, which then relaxes the crystal by its own method. Runs on elements and free atoms, which many crystals share, are mostly left out too. Machines differ, so like runs' times can differ severalfold. K-points are counted before symmetry."], "measured": [{"quantity": "volume", "value": 22.93, "conditions": "at an unlisted temperature", "source": "Whalen et al., Chemistry of Materials, 2010; COD 4000954"}, {"quantity": "a", "value": 7.475, "conditions": "at an unlisted temperature", "source": "Whalen et al., Chemistry of Materials, 2010; COD 4000954"}, {"quantity": "b", "value": 4.427, "conditions": "at an unlisted temperature", "source": "Whalen et al., Chemistry of Materials, 2010; COD 4000954"}, {"quantity": "c", "value": 8.315, "conditions": "at an unlisted temperature", "source": "Whalen et al., Chemistry of Materials, 2010; COD 4000954"}], "calculated": {"the local density approximation": [{"method": "LDA", "program": "our DFT code", "values": {"volume": 21.5, "a": 7.301, "b": 4.345, "c": 8.132}, "minus_measured": {"volume": -1.43, "a": -0.174, "b": -0.082, "c": -0.183}, "volume_above_measured_percent": -6.2, "vCPU_hours": 0.21, "longest_run": "Our DFT code, LDA single point (12 atoms, 360 k-points): 29 s on 4 vCPUs (Intel Xeon)"}], "GGAs": [{"method": "AM05", "program": "VASP 6.6.1", "values": {"volume": 22.32, "a": 7.39, "b": 4.402, "c": 8.235}, "minus_measured": {"volume": -0.61, "a": -0.085, "b": -0.025, "c": -0.08}, "volume_above_measured_percent": -2.6}, {"method": "BLYP", "program": "our DFT code", "values": {"volume": 23.55, "a": 7.555, "b": 4.456, "c": 8.393}, "minus_measured": {"volume": 0.62, "a": 0.08, "b": 0.029, "c": 0.078}, "volume_above_measured_percent": 2.7, "vCPU_hours": 0.18, "longest_run": "Our DFT code, BLYP single point with band energies (12 atoms, 90 k-points, bands at 25 k-points): 22 s on 4 vCPUs (Intel Xeon)"}, {"method": "PBE", "program": "our DFT code", "values": {"volume": 22.93, "a": 7.47, "b": 4.43, "c": 8.316}, "minus_measured": {"volume": 0.0, "a": -0.005, "b": 0.003, "c": 0.001}, "volume_above_measured_percent": 0.0, "vCPU_hours": 0.26, "longest_run": "Our DFT code, PBE single point (12 atoms, 320 k-points): 30 s on 4 vCPUs (Intel Xeon)"}, {"method": "PBEsol", "program": "our DFT code", "values": {"volume": 22.3, "a": 7.392, "b": 4.393, "c": 8.24}, "minus_measured": {"volume": -0.63, "a": -0.083, "b": -0.034, "c": -0.075}, "volume_above_measured_percent": -2.7, "vCPU_hours": 0.25, "longest_run": "Our DFT code, PBEsol single point (12 atoms, 320 k-points): 30 s on 4 vCPUs (Intel Xeon)"}, {"method": "revPBE", "program": "our DFT code", "values": {"volume": 23.51, "a": 7.535, "b": 4.462, "c": 8.392}, "minus_measured": {"volume": 0.58, "a": 0.06, "b": 0.035, "c": 0.077}, "volume_above_measured_percent": 2.5, "vCPU_hours": 0.25, "longest_run": "Our DFT code, revPBE single point (12 atoms, 320 k-points): 23 s on 4 vCPUs (Intel Xeon)"}, {"method": "RPBE", "program": "our DFT code", "values": {"volume": 23.68, "a": 7.555, "b": 4.471, "c": 8.412}, "minus_measured": {"volume": 0.75, "a": 0.08, "b": 0.044, "c": 0.097}, "volume_above_measured_percent": 3.3, "vCPU_hours": 0.25, "longest_run": "Our DFT code, RPBE single point (12 atoms, 320 k-points): 31 s on 4 vCPUs (Intel Xeon)"}], "GGAs with dispersion forces": [{"method": "BEEF-vdW", "program": "VASP 6.6.1", "values": {"volume": 22.97, "a": 7.472, "b": 4.436, "c": 8.318}, "minus_measured": {"volume": 0.04, "a": -0.003, "b": 0.009, "c": 0.003}, "volume_above_measured_percent": 0.2}, {"method": "optB86b-vdW", "program": "VASP 6.6.1", "values": {"volume": 22.49, "a": 7.414, "b": 4.408, "c": 8.257}, "minus_measured": {"volume": -0.44, "a": -0.061, "b": -0.019, "c": -0.058}, "volume_above_measured_percent": -1.9}, {"method": "optB88-vdW", "program": "VASP 6.6.1", "values": {"volume": 22.6, "a": 7.434, "b": 4.41, "c": 8.271}, "minus_measured": {"volume": -0.33, "a": -0.041, "b": -0.017, "c": -0.044}, "volume_above_measured_percent": -1.5}, {"method": "PBE+D3", "program": "our DFT code", "values": {"volume": 21.91, "a": 7.353, "b": 4.375, "c": 8.173}, "minus_measured": {"volume": -1.02, "a": -0.122, "b": -0.052, "c": -0.142}, "volume_above_measured_percent": -4.4, "vCPU_hours": 0.21, "longest_run": "Our DFT code, PBE+D3 single point (12 atoms, 45 k-points, spin-polarised): 24 s on 4 vCPUs (Intel Xeon)"}, {"method": "rev-vdW-DF2", "program": "VASP 6.6.1", "values": {"volume": 22.51, "a": 7.417, "b": 4.408, "c": 8.263}, "minus_measured": {"volume": -0.42, "a": -0.058, "b": -0.019, "c": -0.052}, "volume_above_measured_percent": -1.8}, {"method": "revPBE+D3", "program": "our DFT code", "values": {"volume": 21.57, "a": 7.312, "b": 4.359, "c": 8.119}, "minus_measured": {"volume": -1.36, "a": -0.163, "b": -0.068, "c": -0.196}, "volume_above_measured_percent": -5.9, "vCPU_hours": 0.21, "longest_run": "Our DFT code, revPBE+D3 single point with band energies (12 atoms, 90 k-points, bands at 28 k-points): 17 s on 4 vCPUs (Intel Xeon)"}, {"method": "rVV10", "program": "VASP 6.6.1", "values": {"volume": 22.8, "a": 7.454, "b": 4.424, "c": 8.295}, "minus_measured": {"volume": -0.13, "a": -0.021, "b": -0.003, "c": -0.02}, "volume_above_measured_percent": -0.6}, {"method": "vdW-DF-cx", "program": "VASP 6.6.1", "values": {"volume": 22.48, "a": 7.41, "b": 4.41, "c": 8.257}, "minus_measured": {"volume": -0.45, "a": -0.065, "b": -0.017, "c": -0.058}, "volume_above_measured_percent": -2.0}, {"method": "vdW-DF2", "program": "VASP 6.6.1", "values": {"volume": 23.47, "a": 7.544, "b": 4.453, "c": 8.382}, "minus_measured": {"volume": 0.54, "a": 0.069, "b": 0.026, "c": 0.067}, "volume_above_measured_percent": 2.3}, {"method": "vdW-DF3-opt2", "program": "VASP 6.6.1", "values": {"volume": 22.39, "a": 7.402, "b": 4.401, "c": 8.247}, "minus_measured": {"volume": -0.54, "a": -0.073, "b": -0.026, "c": -0.068}, "volume_above_measured_percent": -2.4}], "meta-GGAs": [{"method": "LAK", "program": "VASP 6.6.1", "values": {"volume": 22.56, "a": 7.446, "b": 4.419, "c": 8.227}, "minus_measured": {"volume": -0.37, "a": -0.029, "b": -0.008, "c": -0.088}, "volume_above_measured_percent": -1.6}, {"method": "MS2", "program": "VASP 6.6.1", "values": {"volume": 22.58, "a": 7.436, "b": 4.405, "c": 8.272}, "minus_measured": {"volume": -0.35, "a": -0.039, "b": -0.022, "c": -0.043}, "volume_above_measured_percent": -1.5}, {"method": "OFR2", "program": "VASP 6.6.1", "values": {"volume": 22.36, "a": 7.414, "b": 4.39, "c": 8.244}, "minus_measured": {"volume": -0.57, "a": -0.061, "b": -0.037, "c": -0.071}, "volume_above_measured_percent": -2.5}, {"method": "revTPSS", "program": "VASP 6.6.1", "values": {"volume": 22.68, "a": 7.434, "b": 4.422, "c": 8.28}, "minus_measured": {"volume": -0.25, "a": -0.041, "b": -0.005, "c": -0.035}, "volume_above_measured_percent": -1.1}, {"method": "r²SCAN", "program": "our DFT code", "values": {"volume": 22.8, "a": 7.473, "b": 4.426, "c": 8.272}, "minus_measured": {"volume": -0.13, "a": -0.002, "b": -0.001, "c": -0.043}, "volume_above_measured_percent": -0.6, "vCPU_hours": 0.13, "longest_run": "Our DFT code, r²SCAN single point with band energies (12 atoms, 90 k-points, bands at 32 k-points): 16 s on 4 vCPUs (AMD EPYC)"}, {"method": "r²SCAN", "program": "VASP 6.6.1", "values": {"volume": 22.7, "a": 7.469, "b": 4.422, "c": 8.25}, "minus_measured": {"volume": -0.23, "a": -0.006, "b": -0.005, "c": -0.065}, "volume_above_measured_percent": -1.0}, {"method": "r²SCAN+D3", "program": "our DFT code", "values": {"volume": 22.32, "a": 7.418, "b": 4.401, "c": 8.205}, "minus_measured": {"volume": -0.61, "a": -0.057, "b": -0.026, "c": -0.11}, "volume_above_measured_percent": -2.7, "vCPU_hours": 0.23, "longest_run": "Our DFT code, r²SCAN+D3 single point (12 atoms, 45 k-points, spin-polarised): 29 s on 4 vCPUs (Intel Xeon)"}, {"method": "r²SCAN+D4", "program": "our DFT code", "values": {"volume": 22.62, "a": 7.453, "b": 4.417, "c": 8.246}, "minus_measured": {"volume": -0.31, "a": -0.022, "b": -0.01, "c": -0.069}, "volume_above_measured_percent": -1.3, "vCPU_hours": 0.18, "longest_run": "Our DFT code, r²SCAN+D4 single point (12 atoms, 45 k-points, spin-polarised): 28 s on 4 vCPUs (Intel Xeon)"}, {"method": "r²SCAN+rVV10", "program": "our DFT code", "values": {"volume": 22.63, "a": 7.452, "b": 4.419, "c": 8.247}, "minus_measured": {"volume": -0.3, "a": -0.023, "b": -0.008, "c": -0.068}, "volume_above_measured_percent": -1.3, "vCPU_hours": 0.19, "longest_run": "Our DFT code, r²SCAN+rVV10 single point (12 atoms, 45 k-points, spin-polarised): 30 s on 4 vCPUs (Intel Xeon)"}, {"method": "SCAN", "program": "VASP 6.6.1", "values": {"volume": 22.55, "a": 7.452, "b": 4.409, "c": 8.236}, "minus_measured": {"volume": -0.38, "a": -0.023, "b": -0.018, "c": -0.079}, "volume_above_measured_percent": -1.7}], "hybrid functionals": [{"method": "B3LYP", "program": "our DFT code", "values": {"volume": 23.17, "a": 7.518, "b": 4.44, "c": 8.33}, "minus_measured": {"volume": 0.24, "a": 0.043, "b": 0.013, "c": 0.015}, "volume_above_measured_percent": 1.0, "vCPU_hours": 0.77, "longest_run": "Our DFT code, B3LYP single point with band energies (12 atoms, 54 k-points, bands at 4 k-points): 46 s on 16 vCPUs (AMD EPYC)"}, {"method": "HSE06", "program": "our DFT code", "values": {"volume": 22.82, "a": 7.468, "b": 4.429, "c": 8.279}, "minus_measured": {"volume": -0.11, "a": -0.007, "b": 0.002, "c": -0.036}, "volume_above_measured_percent": -0.5, "vCPU_hours": 0.73, "longest_run": "Our DFT code, HSE06 single point with band energies (12 atoms, 54 k-points, bands at 4 k-points): 35 s on 16 vCPUs (AMD EPYC)"}, {"method": "HSE06+D3", "program": "our DFT code", "values": {"volume": 21.53, "a": 7.319, "b": 4.362, "c": 8.095}, "minus_measured": {"volume": -1.4, "a": -0.156, "b": -0.065, "c": -0.22}, "volume_above_measured_percent": -6.1, "vCPU_hours": 1.2, "longest_run": "Our DFT code, HSE06+D3 relaxation (12 atoms, 45 k-points, 6 steps): 56 s on 16 vCPUs (Intel Xeon)"}, {"method": "HSEsol", "program": "our DFT code", "values": {"volume": 22.38, "a": 7.415, "b": 4.401, "c": 8.227}, "minus_measured": {"volume": -0.55, "a": -0.06, "b": -0.026, "c": -0.088}, "volume_above_measured_percent": -2.4, "vCPU_hours": 2.1, "longest_run": "Our DFT code, HSEsol relaxation (12 atoms, 45 k-points, 4 steps): 2.2 min on 16 vCPUs (Intel Xeon)"}, {"method": "PBE0", "program": "our DFT code", "values": {"volume": 22.78, "a": 7.463, "b": 4.426, "c": 8.274}, "minus_measured": {"volume": -0.15, "a": -0.012, "b": -0.001, "c": -0.041}, "volume_above_measured_percent": -0.7, "vCPU_hours": 1.2, "longest_run": "Our DFT code, PBE0 relaxation (12 atoms, 45 k-points, 4 steps): 64 s on 16 vCPUs (Intel Xeon)"}, {"method": "r²SCAN0", "program": "our DFT code", "values": {"volume": 22.77, "a": 7.469, "b": 4.431, "c": 8.259}, "minus_measured": {"volume": -0.16, "a": -0.006, "b": 0.004, "c": -0.056}, "volume_above_measured_percent": -0.7, "vCPU_hours": 0.72, "longest_run": "Our DFT code, r²SCAN0 single point with band energies (12 atoms, 54 k-points, bands at 2 k-points): 37 s on 16 vCPUs (Intel Xeon)"}, {"method": "r²SCANh", "program": "our DFT code", "values": {"volume": 22.79, "a": 7.468, "b": 4.432, "c": 8.262}, "minus_measured": {"volume": -0.14, "a": -0.007, "b": 0.005, "c": -0.053}, "volume_above_measured_percent": -0.6, "vCPU_hours": 0.93, "longest_run": "Our DFT code, r²SCANh single point with band energies (12 atoms, 54 k-points, bands at 2 k-points): 56 s on 16 vCPUs (AMD EPYC)"}]}}